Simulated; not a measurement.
{"formula": "TaPt3", "space_group": "P2_1/m", "property": "cell", "units": {"volume": "Å³ per atom", "a": "Å", "b": "Å", "c": "Å", "β": "degrees"}, "notes": ["The measured volume is a single paper's, mostly at room temperature, and other papers' can differ from it by 1 or 2%.", "A calculated cell leaves out zero-point and thermal expansion, unless its method names them.", "The starting structure is a measured one from the Crystallography Open Database, with 16 atoms in the primitive cell.", "The measured cell has been carried to the calculated one's setting, which needn't be its paper's.", "A method without structure_from relaxed the crystal itself. Its time sums all of its runs on this crystal, with any search of magnetic orders. A method with structure_from starts from that ground state, whose runs its time leaves out, and so does one with relaxed_again_from, which then relaxes the crystal by its own method. Runs on elements and free atoms, which many crystals share, are mostly left out too. Machines differ, so like runs' times can differ severalfold. K-points are counted before symmetry."], "measured": [{"quantity": "volume", "value": 15.35, "conditions": "at an unlisted temperature", "source": "Transactions of the Metallurgical Society of AIME 233, 855, 1965; COD 1523695"}, {"quantity": "a", "value": 4.869, "conditions": "at an unlisted temperature", "source": "Transactions of the Metallurgical Society of AIME 233, 855, 1965; COD 1523695"}, {"quantity": "b", "value": 5.537, "conditions": "at an unlisted temperature", "source": "Transactions of the Metallurgical Society of AIME 233, 855, 1965; COD 1523695"}, {"quantity": "c", "value": 9.267, "conditions": "at an unlisted temperature", "source": "Transactions of the Metallurgical Society of AIME 233, 855, 1965; COD 1523695"}, {"quantity": "β", "value": 100.59, "conditions": "at an unlisted temperature", "source": "Transactions of the Metallurgical Society of AIME 233, 855, 1965; COD 1523695"}], "calculated": {"learned potentials": [{"method": "MACE-MPA-0 (a learned potential that was trained on PBE), at its own relaxed structure and not DFT's", "program": "UPET 0.3.1; MACE 0.3.16; ASE 3.30", "calculation": "a look by learned potentials", "values": {"volume": 15.85}, "minus_measured": {"volume": 0.5}, "vCPU_hours": 0.29, "longest_run": "The learned potentials MACE-MPA-0, PET-MAD, PET-OMat and PET-OMATPES, relaxation in each (1 atom): 28 s on 4 vCPUs (AMD EPYC)", "time_is_shared_with": ["PET-MAD", "PET-OMATPES", "PET-OMat"]}, {"method": "PET-MAD (a learned potential that was trained on r²SCAN), at its own relaxed structure and not DFT's", "program": "UPET 0.3.1; MACE 0.3.16; ASE 3.30", "calculation": "a look by learned potentials", "values": {"volume": 15.63}, "minus_measured": {"volume": 0.28}, "vCPU_hours": 0.29, "longest_run": "The learned potentials MACE-MPA-0, PET-MAD, PET-OMat and PET-OMATPES, relaxation in each (1 atom): 28 s on 4 vCPUs (AMD EPYC)", "time_is_shared_with": ["PET-OMATPES", "PET-OMat", "MACE-MPA-0"]}, {"method": "PET-OMat (a learned potential that was trained on PBE), at its own relaxed structure and not DFT's", "program": "UPET 0.3.1; MACE 0.3.16; ASE 3.30", "calculation": "a look by learned potentials", "values": {"volume": 15.88}, "minus_measured": {"volume": 0.53}, "vCPU_hours": 0.29, "longest_run": "The learned potentials MACE-MPA-0, PET-MAD, PET-OMat and PET-OMATPES, relaxation in each (1 atom): 28 s on 4 vCPUs (AMD EPYC)", "time_is_shared_with": ["PET-MAD", "PET-OMATPES", "MACE-MPA-0"]}, {"method": "PET-OMATPES (a learned potential that was trained on r²SCAN), at its own relaxed structure and not DFT's", "program": "UPET 0.3.1; MACE 0.3.16; ASE 3.30", "calculation": "a look by learned potentials", "values": {"volume": 15.65}, "minus_measured": {"volume": 0.3}, "vCPU_hours": 0.29, "longest_run": "The learned potentials MACE-MPA-0, PET-MAD, PET-OMat and PET-OMATPES, relaxation in each (1 atom): 28 s on 4 vCPUs (AMD EPYC)", "time_is_shared_with": ["PET-MAD", "PET-OMat", "MACE-MPA-0"]}], "the local density approximation": [{"method": "LDA", "program": "our DFT code", "values": {"volume": 15.09, "a": 4.84, "b": 5.505, "c": 9.22, "β": 100.61}, "minus_measured": {"volume": -0.26, "a": -0.029, "b": -0.032, "c": -0.047, "β": 0.02}, "volume_above_measured_percent": -1.7, "vCPU_hours": 0.33, "longest_run": "Our DFT code, LDA single point (16 atoms, 48 k-points, spin-polarised): 17 s on 4 vCPUs (Intel Xeon)"}], "GGAs": [{"method": "AM05", "program": "VASP 6.6.1", "values": {"volume": 15.26, "a": 4.86, "b": 5.525, "c": 9.256, "β": 100.63}, "minus_measured": {"volume": -0.09, "a": -0.009, "b": -0.012, "c": -0.011, "β": 0.04}, "volume_above_measured_percent": -0.6}, {"method": "BLYP", "program": "our DFT code", "values": {"volume": 16.73, "a": 5.012, "b": 5.691, "c": 9.549, "β": 100.6}, "minus_measured": {"volume": 1.38, "a": 0.143, "b": 0.154, "c": 0.282, "β": 0.01}, "volume_above_measured_percent": 9.0, "vCPU_hours": 1.1, "longest_run": "Our DFT code, BLYP single point with band energies (16 atoms, 168 k-points, bands at 267 k-points): 67 s on 16 vCPUs (Intel Xeon)"}, {"method": "PBE", "program": "VASP 6.6.1", "values": {"volume": 15.92, "a": 4.928, "b": 5.601, "c": 9.387, "β": 100.61}, "minus_measured": {"volume": 0.57, "a": 0.059, "b": 0.064, "c": 0.12, "β": 0.02}, "volume_above_measured_percent": 3.7}, {"method": "PBE", "program": "our DFT code", "values": {"volume": 15.92, "a": 4.929, "b": 5.601, "c": 9.387, "β": 100.63}, "minus_measured": {"volume": 0.57, "a": 0.06, "b": 0.064, "c": 0.12, "β": 0.04}, "volume_above_measured_percent": 3.7, "vCPU_hours": 0.8, "longest_run": "Our DFT code, PBE single point (16 atoms, 120 k-points, spin-polarised, light settings): 25 s on 16 vCPUs (Intel Xeon)"}, {"method": "PBEsol", "program": "our DFT code", "values": {"volume": 15.37, "a": 4.872, "b": 5.538, "c": 9.277, "β": 100.64}, "minus_measured": {"volume": 0.02, "a": 0.003, "b": 0.001, "c": 0.01, "β": 0.05}, "volume_above_measured_percent": 0.2, "vCPU_hours": 0.47, "longest_run": "Our DFT code, PBEsol single point (16 atoms, 400 k-points): 42 s on 16 vCPUs (Intel Xeon)"}, {"method": "PBEsol", "program": "VASP 6.6.1", "values": {"volume": 15.37, "a": 4.87, "b": 5.536, "c": 9.277, "β": 100.63}, "minus_measured": {"volume": 0.02, "a": 0.001, "b": -0.001, "c": 0.01, "β": 0.04}, "volume_above_measured_percent": 0.1}, {"method": "revPBE", "program": "our DFT code", "values": {"volume": 16.09, "a": 4.947, "b": 5.622, "c": 9.421, "β": 100.62}, "minus_measured": {"volume": 0.74, "a": 0.078, "b": 0.085, "c": 0.154, "β": 0.03}, "volume_above_measured_percent": 4.9, "vCPU_hours": 0.78, "longest_run": "Our DFT code, revPBE single point (16 atoms, 36 k-points, spin-polarised): 30 s on 4 vCPUs (Intel Xeon)"}, {"method": "RPBE", "program": "our DFT code", "values": {"volume": 16.17, "a": 4.954, "b": 5.63, "c": 9.435, "β": 100.61}, "minus_measured": {"volume": 0.82, "a": 0.085, "b": 0.093, "c": 0.168, "β": 0.02}, "volume_above_measured_percent": 5.3, "vCPU_hours": 0.76, "longest_run": "Our DFT code, RPBE relaxation (16 atoms, 168 k-points, 6 steps): 35 s on 16 vCPUs (Intel Xeon)"}], "GGAs with dispersion forces": [{"method": "BEEF-vdW", "program": "VASP 6.6.1", "values": {"volume": 16.11, "a": 4.947, "b": 5.624, "c": 9.424, "β": 100.6}, "minus_measured": {"volume": 0.76, "a": 0.078, "b": 0.087, "c": 0.157, "β": 0.01}, "volume_above_measured_percent": 4.9}, {"method": "optB86b-vdW", "program": "VASP 6.6.1", "values": {"volume": 15.65, "a": 4.9, "b": 5.57, "c": 9.336, "β": 100.62}, "minus_measured": {"volume": 0.3, "a": 0.031, "b": 0.033, "c": 0.069, "β": 0.03}, "volume_above_measured_percent": 2.0}, {"method": "optB88-vdW", "program": "VASP 6.6.1", "values": {"volume": 15.96, "a": 4.932, "b": 5.605, "c": 9.397, "β": 100.61}, "minus_measured": {"volume": 0.61, "a": 0.063, "b": 0.068, "c": 0.13, "β": 0.02}, "volume_above_measured_percent": 4.0}, {"method": "PBE+D3", "program": "our DFT code", "values": {"volume": 15.46, "a": 4.881, "b": 5.548, "c": 9.295, "β": 100.64}, "minus_measured": {"volume": 0.11, "a": 0.012, "b": 0.011, "c": 0.028, "β": 0.05}, "volume_above_measured_percent": 0.7, "vCPU_hours": 0.58, "longest_run": "Our DFT code, PBE+D3 single point (16 atoms, 400 k-points): 47 s on 16 vCPUs (Intel Xeon)"}, {"method": "rev-vdW-DF2", "program": "VASP 6.6.1", "values": {"volume": 15.68, "a": 4.903, "b": 5.573, "c": 9.342, "β": 100.62}, "minus_measured": {"volume": 0.33, "a": 0.034, "b": 0.036, "c": 0.075, "β": 0.03}, "volume_above_measured_percent": 2.2}, {"method": "revPBE+D3", "program": "our DFT code", "values": {"volume": 15.23, "a": 4.856, "b": 5.521, "c": 9.248, "β": 100.64}, "minus_measured": {"volume": -0.12, "a": -0.013, "b": -0.016, "c": -0.019, "β": 0.05}, "volume_above_measured_percent": -0.8, "vCPU_hours": 0.26, "longest_run": "Our DFT code, revPBE+D3 single point (16 atoms, 36 k-points, spin-polarised): 23 s on 4 vCPUs (Intel Xeon)"}, {"method": "rVV10", "program": "VASP 6.6.1", "values": {"volume": 16.41, "a": 4.979, "b": 5.657, "c": 9.484, "β": 100.61}, "minus_measured": {"volume": 1.06, "a": 0.11, "b": 0.12, "c": 0.217, "β": 0.02}, "volume_above_measured_percent": 6.9}, {"method": "vdW-DF-cx", "program": "VASP 6.6.1", "values": {"volume": 15.45, "a": 4.879, "b": 5.546, "c": 9.295, "β": 100.62}, "minus_measured": {"volume": 0.1, "a": 0.01, "b": 0.009, "c": 0.028, "β": 0.03}, "volume_above_measured_percent": 0.7}, {"method": "vdW-DF2", "program": "VASP 6.6.1", "values": {"volume": 17.33, "a": 5.072, "b": 5.758, "c": 9.662, "β": 100.57}, "minus_measured": {"volume": 1.98, "a": 0.203, "b": 0.221, "c": 0.395, "β": -0.02}, "volume_above_measured_percent": 12.9}, {"method": "vdW-DF3-opt2", "program": "VASP 6.6.1", "values": {"volume": 15.64, "a": 4.899, "b": 5.569, "c": 9.334, "β": 100.62}, "minus_measured": {"volume": 0.29, "a": 0.03, "b": 0.032, "c": 0.067, "β": 0.03}, "volume_above_measured_percent": 1.9}], "meta-GGAs": [{"method": "LAK", "program": "VASP 6.6.1", "values": {"volume": 16.12, "a": 4.948, "b": 5.625, "c": 9.425, "β": 100.52}, "minus_measured": {"volume": 0.77, "a": 0.079, "b": 0.088, "c": 0.158, "β": -0.07}, "volume_above_measured_percent": 5.0}, {"method": "MS2", "program": "VASP 6.6.1", "values": {"volume": 15.26, "a": 4.86, "b": 5.522, "c": 9.257, "β": 100.66}, "minus_measured": {"volume": -0.09, "a": -0.009, "b": -0.015, "c": -0.01, "β": 0.07}, "volume_above_measured_percent": -0.6}, {"method": "OFR2", "program": "VASP 6.6.1", "values": {"volume": 15.42, "a": 4.876, "b": 5.539, "c": 9.292, "β": 100.62}, "minus_measured": {"volume": 0.07, "a": 0.007, "b": 0.002, "c": 0.025, "β": 0.03}, "volume_above_measured_percent": 0.4}, {"method": "revTPSS", "program": "VASP 6.6.1", "values": {"volume": 15.34, "a": 4.868, "b": 5.534, "c": 9.272, "β": 100.63}, "minus_measured": {"volume": -0.01, "a": -0.001, "b": -0.003, "c": 0.005, "β": 0.04}, "volume_above_measured_percent": 0.0}, {"method": "r²SCAN", "program": "our DFT code", "values": {"volume": 15.6, "a": 4.893, "b": 5.564, "c": 9.324, "β": 100.59}, "minus_measured": {"volume": 0.25, "a": 0.024, "b": 0.027, "c": 0.057, "β": 0.0}, "volume_above_measured_percent": 1.6, "vCPU_hours": 0.44, "H100_GPU_hours": 0.0012, "longest_run": "Our DFT code, r²SCAN relaxation (16 atoms, 168 k-points, 5 steps): 72 s on 4 vCPUs (Intel Xeon 6975P-C)"}, {"method": "r²SCAN", "program": "VASP 6.6.1", "values": {"volume": 15.58, "a": 4.892, "b": 5.56, "c": 9.324, "β": 100.61}, "minus_measured": {"volume": 0.23, "a": 0.023, "b": 0.023, "c": 0.057, "β": 0.02}, "volume_above_measured_percent": 1.5}, {"method": "r²SCAN", "program": "ABINIT 10.8.3", "values": {"volume": 15.67, "a": 4.9, "b": 5.574, "c": 9.34, "β": 100.6}, "minus_measured": {"volume": 0.32, "a": 0.031, "b": 0.037, "c": 0.073, "β": 0.01}, "volume_above_measured_percent": 2.1}, {"method": "r²SCAN+D3", "program": "our DFT code", "values": {"volume": 15.39, "a": 4.871, "b": 5.54, "c": 9.284, "β": 100.6}, "minus_measured": {"volume": 0.04, "a": 0.002, "b": 0.003, "c": 0.017, "β": 0.01}, "volume_above_measured_percent": 0.3, "vCPU_hours": 0.66, "longest_run": "Our DFT code, r²SCAN+D3 relaxation (16 atoms, 400 k-points, 5 steps): 75 s on 16 vCPUs (Intel Xeon)"}, {"method": "r²SCAN+D4", "program": "our DFT code", "values": {"volume": 15.5, "a": 4.882, "b": 5.553, "c": 9.304, "β": 100.59}, "minus_measured": {"volume": 0.15, "a": 0.013, "b": 0.016, "c": 0.037, "β": 0.0}, "volume_above_measured_percent": 1.0, "vCPU_hours": 0.69, "longest_run": "Our DFT code, r²SCAN+D4 single point (16 atoms, 140 k-points, spin-polarised, light settings): 39 s on 16 vCPUs (Intel Xeon)"}, {"method": "r²SCAN+rVV10", "program": "our DFT code", "values": {"volume": 15.44, "a": 4.876, "b": 5.546, "c": 9.293, "β": 100.6}, "minus_measured": {"volume": 0.09, "a": 0.007, "b": 0.009, "c": 0.026, "β": 0.01}, "volume_above_measured_percent": 0.6, "vCPU_hours": 0.75, "longest_run": "Our DFT code, r²SCAN+rVV10 single point with band energies (16 atoms, 192 k-points, bands at 261 k-points): 73 s on 16 vCPUs (Intel Xeon)"}, {"method": "r²SCAN-L", "program": "VASP 6.6.1", "values": {"volume": 15.93, "a": 4.928, "b": 5.602, "c": 9.393, "β": 100.58}, "minus_measured": {"volume": 0.58, "a": 0.059, "b": 0.065, "c": 0.126, "β": -0.01}, "volume_above_measured_percent": 3.8}, {"method": "SCAN", "program": "VASP 6.6.1", "values": {"volume": 15.24, "a": 4.859, "b": 5.514, "c": 9.261, "β": 100.74}, "minus_measured": {"volume": -0.11, "a": -0.01, "b": -0.023, "c": -0.006, "β": 0.15}, "volume_above_measured_percent": -0.7}], "hybrid functionals": [{"method": "B3LYP", "program": "our DFT code", "values": {"volume": 16.2, "a": 4.961, "b": 5.632, "c": 9.444, "β": 100.76}, "minus_measured": {"volume": 0.85, "a": 0.092, "b": 0.095, "c": 0.177, "β": 0.17}, "volume_above_measured_percent": 5.5, "vCPU_hours": 16, "H100_GPU_hours": 0.0012, "longest_run": "Our DFT code, B3LYP relaxation (16 atoms, 60 k-points, 7 steps): 28 min on 16 vCPUs (Intel Xeon)"}, {"method": "HSE06", "program": "our DFT code", "values": {"volume": 15.48, "a": 4.886, "b": 5.547, "c": 9.298, "β": 100.71}, "minus_measured": {"volume": 0.13, "a": 0.017, "b": 0.01, "c": 0.031, "β": 0.12}, "volume_above_measured_percent": 0.8, "vCPU_hours": 6.9, "H100_GPU_hours": 0.0012, "longest_run": "Our DFT code, HSE06 relaxation (16 atoms, 60 k-points, 5 steps): 6.3 min on 16 vCPUs (AMD EPYC)"}, {"method": "HSE06", "program": "VASP 6.6.1", "values": {"volume": 15.43, "a": 4.887, "b": 5.524, "c": 9.305, "β": 100.65}, "minus_measured": {"volume": 0.08, "a": 0.018, "b": -0.013, "c": 0.038, "β": 0.06}, "volume_above_measured_percent": 0.5}, {"method": "HSE06+D3", "program": "our DFT code", "values": {"volume": 14.9, "a": 4.825, "b": 5.478, "c": 9.181, "β": 100.72}, "minus_measured": {"volume": -0.45, "a": -0.044, "b": -0.059, "c": -0.086, "β": 0.13}, "volume_above_measured_percent": -2.9, "vCPU_hours": 10.0, "longest_run": "Our DFT code, HSE06+D3 relaxation (16 atoms, 60 k-points, 6 steps): 22 min on 16 vCPUs (Intel Xeon)"}, {"method": "HSEsol", "program": "our DFT code", "values": {"volume": 15.16, "a": 4.853, "b": 5.509, "c": 9.235, "β": 100.72}, "minus_measured": {"volume": -0.19, "a": -0.016, "b": -0.028, "c": -0.032, "β": 0.13}, "volume_above_measured_percent": -1.2, "vCPU_hours": 5.5, "H100_GPU_hours": 0.0012, "longest_run": "Our DFT code, HSEsol relaxation (16 atoms, 60 k-points, 6 steps): 7.2 min on 16 vCPUs (AMD EPYC)"}, {"method": "PBE0", "program": "our DFT code", "values": {"volume": 15.49, "a": 4.89, "b": 5.548, "c": 9.3, "β": 100.76}, "minus_measured": {"volume": 0.14, "a": 0.021, "b": 0.011, "c": 0.033, "β": 0.17}, "volume_above_measured_percent": 0.9, "vCPU_hours": 13, "H100_GPU_hours": 0.0012, "longest_run": "Our DFT code, PBE0 relaxation (16 atoms, 60 k-points, 5 steps): 13 min on 16 vCPUs (AMD EPYC)"}, {"method": "r²SCAN0", "program": "our DFT code", "values": {"volume": 15.32, "a": 4.871, "b": 5.525, "c": 9.268, "β": 100.77}, "minus_measured": {"volume": -0.03, "a": 0.002, "b": -0.012, "c": 0.001, "β": 0.18}, "volume_above_measured_percent": -0.2, "vCPU_hours": 9.8, "H100_GPU_hours": 0.0012, "longest_run": "Our DFT code, r²SCAN0 relaxation (16 atoms, 60 k-points, 6 steps): 11 min on 16 vCPUs (AMD EPYC)"}, {"method": "r²SCANh", "program": "our DFT code", "values": {"volume": 15.48, "a": 4.884, "b": 5.548, "c": 9.299, "β": 100.67}, "minus_measured": {"volume": 0.13, "a": 0.015, "b": 0.011, "c": 0.032, "β": 0.08}, "volume_above_measured_percent": 0.8, "vCPU_hours": 6.6, "H100_GPU_hours": 0.0012, "longest_run": "Our DFT code, r²SCANh relaxation (16 atoms, 60 k-points, 5 steps): 9.9 min on 16 vCPUs (AMD EPYC)"}]}}